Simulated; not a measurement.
{"formula": "SnO2", "space_group": "P4_2/mnm", "property": "cell", "units": {"volume": "Å³ per atom", "a": "Å", "c": "Å"}, "notes": ["The measured volume is a single paper's, mostly at room temperature, and other papers' can differ from it by 1 or 2%.", "A calculated cell leaves out zero-point and thermal expansion, unless its method names them.", "The starting structure is a measured one from the Crystallography Open Database, with 6 atoms in the primitive cell.", "A method without structure_from relaxed the crystal itself. Its time sums all of its runs on this crystal, with any search of magnetic orders. A method with structure_from starts from that ground state, whose runs its time leaves out, and so does one with relaxed_again_from, which then relaxes the crystal by its own method. Runs on elements and free atoms, which many crystals share, are mostly left out too. Machines differ, so like runs' times can differ severalfold. K-points are counted before symmetry."], "measured": [{"quantity": "volume", "value": 11.91, "conditions": "at an unlisted temperature", "source": "Bolzan et al., Acta Crystallographica B, 1997; COD 2101853"}, {"quantity": "a", "value": 4.737, "conditions": "at an unlisted temperature", "source": "Bolzan et al., Acta Crystallographica B, 1997; COD 2101853"}, {"quantity": "c", "value": 3.186, "conditions": "at an unlisted temperature", "source": "Bolzan et al., Acta Crystallographica B, 1997; COD 2101853"}], "calculated": {"learned potentials": [{"method": "MACE-MPA-0 (a learned potential that was trained on PBE), at its own relaxed structure and not DFT's", "program": "UPET 0.3.1; MACE 0.3.16; ASE 3.30", "calculation": "a look by learned potentials", "values": {"volume": 12.53}, "minus_measured": {"volume": 0.62}, "vCPU_hours": 0.29, "longest_run": "The learned potentials MACE-MPA-0, PET-MAD, PET-OMat and PET-OMATPES, relaxation in each (8 atoms): 48 s on 4 vCPUs (AMD EPYC)", "time_is_shared_with": ["PET-MAD", "PET-OMATPES", "PET-OMat"]}, {"method": "PET-MAD (a learned potential that was trained on r²SCAN), at its own relaxed structure and not DFT's", "program": "UPET 0.3.1; MACE 0.3.16; ASE 3.30", "calculation": "a look by learned potentials", "values": {"volume": 12.09}, "minus_measured": {"volume": 0.18}, "vCPU_hours": 0.29, "longest_run": "The learned potentials MACE-MPA-0, PET-MAD, PET-OMat and PET-OMATPES, relaxation in each (8 atoms): 48 s on 4 vCPUs (AMD EPYC)", "time_is_shared_with": ["PET-OMATPES", "PET-OMat", "MACE-MPA-0"]}, {"method": "PET-OMat (a learned potential that was trained on PBE), at its own relaxed structure and not DFT's", "program": "UPET 0.3.1; MACE 0.3.16; ASE 3.30", "calculation": "a look by learned potentials", "values": {"volume": 12.63}, "minus_measured": {"volume": 0.72}, "vCPU_hours": 0.29, "longest_run": "The learned potentials MACE-MPA-0, PET-MAD, PET-OMat and PET-OMATPES, relaxation in each (8 atoms): 48 s on 4 vCPUs (AMD EPYC)", "time_is_shared_with": ["PET-MAD", "PET-OMATPES", "MACE-MPA-0"]}, {"method": "PET-OMATPES (a learned potential that was trained on r²SCAN), at its own relaxed structure and not DFT's", "program": "UPET 0.3.1; MACE 0.3.16; ASE 3.30", "calculation": "a look by learned potentials", "values": {"volume": 12.14}, "minus_measured": {"volume": 0.23}, "vCPU_hours": 0.29, "longest_run": "The learned potentials MACE-MPA-0, PET-MAD, PET-OMat and PET-OMATPES, relaxation in each (8 atoms): 48 s on 4 vCPUs (AMD EPYC)", "time_is_shared_with": ["PET-MAD", "PET-OMat", "MACE-MPA-0"]}], "the local density approximation": [{"method": "LDA", "program": "our DFT code", "values": {"volume": 11.86, "a": 4.723, "c": 3.19}, "minus_measured": {"volume": -0.05, "a": -0.014, "c": 0.004}, "volume_above_measured_percent": -0.5, "vCPU_hours": 0.02, "longest_run": "Our DFT code, LDA relaxation (6 atoms, 175 k-points, 7 steps): 9 s on 4 vCPUs (Intel Xeon)"}], "GGAs": [{"method": "AM05", "program": "VASP 6.6.1", "values": {"volume": 12.19, "a": 4.776, "c": 3.207}, "minus_measured": {"volume": 0.28, "a": 0.039, "c": 0.021}, "volume_above_measured_percent": 2.3}, {"method": "BLYP", "program": "our DFT code", "values": {"volume": 12.96, "a": 4.88, "c": 3.265}, "minus_measured": {"volume": 1.05, "a": 0.143, "c": 0.079}, "volume_above_measured_percent": 8.7, "vCPU_hours": 0.024, "longest_run": "Our DFT code, BLYP relaxation (6 atoms, 175 k-points, 8 steps): 7 s on 4 vCPUs (Intel Xeon)"}, {"method": "PBE", "program": "VASP 6.6.1", "values": {"volume": 12.58, "a": 4.828, "c": 3.238}, "minus_measured": {"volume": 0.67, "a": 0.091, "c": 0.052}, "volume_above_measured_percent": 5.6}, {"method": "PBE", "program": "our DFT code", "values": {"volume": 12.58, "a": 4.828, "c": 3.238}, "minus_measured": {"volume": 0.67, "a": 0.091, "c": 0.052}, "volume_above_measured_percent": 5.5, "vCPU_hours": 0.047, "longest_run": "Our DFT code, PBE relaxation (6 atoms, 175 k-points, 6 steps): 13 s on 4 vCPUs (Intel Xeon)"}, {"method": "PBEsol", "program": "our DFT code", "values": {"volume": 12.18, "a": 4.769, "c": 3.212}, "minus_measured": {"volume": 0.27, "a": 0.032, "c": 0.026}, "volume_above_measured_percent": 2.2, "vCPU_hours": 0.022, "longest_run": "Our DFT code, PBEsol relaxation (6 atoms, 175 k-points, 6 steps): 5 s on 4 vCPUs (Intel Xeon)"}, {"method": "PBEsol", "program": "VASP 6.6.1", "values": {"volume": 12.17, "a": 4.77, "c": 3.211}, "minus_measured": {"volume": 0.26, "a": 0.033, "c": 0.025}, "volume_above_measured_percent": 2.2}, {"method": "revPBE", "program": "our DFT code", "values": {"volume": 12.79, "a": 4.862, "c": 3.247}, "minus_measured": {"volume": 0.88, "a": 0.125, "c": 0.061}, "volume_above_measured_percent": 7.4, "vCPU_hours": 0.022, "longest_run": "Our DFT code, revPBE relaxation (6 atoms, 175 k-points, 6 steps): 6 s on 4 vCPUs (Intel Xeon)"}, {"method": "RPBE", "program": "our DFT code", "values": {"volume": 12.88, "a": 4.875, "c": 3.251}, "minus_measured": {"volume": 0.97, "a": 0.138, "c": 0.065}, "volume_above_measured_percent": 8.1, "vCPU_hours": 0.026, "longest_run": "Our DFT code, RPBE relaxation (6 atoms, 175 k-points, 6 steps): 8 s on 4 vCPUs (Intel Xeon)"}, {"method": "PBEsol, at 300 K with vibrations, on the crystal relaxed again in that", "program": "Our DFT code; the learned potential PET-OMAD; the learned potential PET-MAD; the learned potential PET-OMat", "relaxed_again_from": "r²SCAN", "calculation": "quasi-harmonic phonons", "notes": ["Learned potentials only chose its wavevectors and screened its stability."], "values": {"volume": 12.27}, "details": {"volume": "and 12.18 without them"}, "minus_measured": {"volume": 0.36}, "vCPU_hours": 8.1, "longest_run": "Our DFT code, PBEsol single point (24 atoms, 196 k-points): 2.5 min on 16 vCPUs (Intel Xeon)"}], "GGAs with dispersion forces": [{"method": "BEEF-vdW", "program": "VASP 6.6.1", "values": {"volume": 12.66, "a": 4.838, "c": 3.246}, "minus_measured": {"volume": 0.75, "a": 0.101, "c": 0.06}, "volume_above_measured_percent": 6.3}, {"method": "optB86b-vdW", "program": "VASP 6.6.1", "values": {"volume": 12.33, "a": 4.787, "c": 3.229}, "minus_measured": {"volume": 0.42, "a": 0.05, "c": 0.043}, "volume_above_measured_percent": 3.5}, {"method": "optB88-vdW", "program": "VASP 6.6.1", "values": {"volume": 12.44, "a": 4.801, "c": 3.239}, "minus_measured": {"volume": 0.53, "a": 0.064, "c": 0.053}, "volume_above_measured_percent": 4.4}, {"method": "PBE+D3", "program": "our DFT code", "values": {"volume": 12.37, "a": 4.794, "c": 3.23}, "minus_measured": {"volume": 0.46, "a": 0.057, "c": 0.044}, "volume_above_measured_percent": 3.8, "vCPU_hours": 0.038, "longest_run": "Our DFT code, PBE+D3 relaxation (6 atoms, 216 k-points, 3 steps): 9 s on 4 vCPUs (Intel Xeon)"}, {"method": "rev-vdW-DF2", "program": "VASP 6.6.1", "values": {"volume": 12.36, "a": 4.791, "c": 3.231}, "minus_measured": {"volume": 0.45, "a": 0.054, "c": 0.045}, "volume_above_measured_percent": 3.7}, {"method": "revPBE+D3", "program": "our DFT code", "values": {"volume": 12.37, "a": 4.793, "c": 3.231}, "minus_measured": {"volume": 0.46, "a": 0.056, "c": 0.045}, "volume_above_measured_percent": 3.9, "vCPU_hours": 0.023, "longest_run": "Our DFT code, revPBE+D3 relaxation (6 atoms, 175 k-points, 5 steps): 5 s on 4 vCPUs (Intel Xeon)"}, {"method": "rVV10", "program": "VASP 6.6.1", "values": {"volume": 12.72, "a": 4.834, "c": 3.268}, "minus_measured": {"volume": 0.81, "a": 0.097, "c": 0.082}, "volume_above_measured_percent": 6.8}, {"method": "vdW-DF-cx", "program": "VASP 6.6.1", "values": {"volume": 12.22, "a": 4.773, "c": 3.22}, "minus_measured": {"volume": 0.31, "a": 0.036, "c": 0.034}, "volume_above_measured_percent": 2.6}, {"method": "vdW-DF2", "program": "VASP 6.6.1", "values": {"volume": 13.18, "a": 4.897, "c": 3.298}, "minus_measured": {"volume": 1.27, "a": 0.16, "c": 0.112}, "volume_above_measured_percent": 10.6}, {"method": "vdW-DF3-opt2", "program": "VASP 6.6.1", "values": {"volume": 12.31, "a": 4.783, "c": 3.229}, "minus_measured": {"volume": 0.4, "a": 0.046, "c": 0.043}, "volume_above_measured_percent": 3.3}], "meta-GGAs": [{"method": "LAK", "program": "VASP 6.6.1", "values": {"volume": 12.39, "a": 4.798, "c": 3.229}, "minus_measured": {"volume": 0.48, "a": 0.061, "c": 0.043}, "volume_above_measured_percent": 4.0}, {"method": "MS2", "program": "VASP 6.6.1", "values": {"volume": 12.34, "a": 4.792, "c": 3.225}, "minus_measured": {"volume": 0.43, "a": 0.055, "c": 0.039}, "volume_above_measured_percent": 3.6}, {"method": "r²SCAN", "program": "our DFT code", "values": {"volume": 12.09, "a": 4.76, "c": 3.201}, "minus_measured": {"volume": 0.18, "a": 0.023, "c": 0.015}, "volume_above_measured_percent": 1.4, "vCPU_hours": 0.029, "longest_run": "Our DFT code, r²SCAN single point (6 atoms, 175 k-points, spin-polarised): 7 s on 4 vCPUs (Intel Xeon)"}, {"method": "r²SCAN", "program": "VASP 6.6.1", "values": {"volume": 12.11, "a": 4.763, "c": 3.201}, "minus_measured": {"volume": 0.2, "a": 0.026, "c": 0.015}, "volume_above_measured_percent": 1.6}, {"method": "r²SCAN", "program": "ABINIT 10.8.3", "values": {"volume": 12.07, "a": 4.757, "c": 3.199}, "minus_measured": {"volume": 0.16, "a": 0.02, "c": 0.013}, "volume_above_measured_percent": 1.3}, {"method": "r²SCAN+D3", "program": "our DFT code", "values": {"volume": 12.0, "a": 4.747, "c": 3.196}, "minus_measured": {"volume": 0.09, "a": 0.01, "c": 0.01}, "volume_above_measured_percent": 0.8, "vCPU_hours": 0.028, "longest_run": "Our DFT code, r²SCAN+D3 relaxation (6 atoms, 175 k-points, 6 steps): 7 s on 4 vCPUs (Intel Xeon)"}, {"method": "r²SCAN+D4", "program": "our DFT code", "values": {"volume": 12.01, "a": 4.748, "c": 3.197}, "minus_measured": {"volume": 0.1, "a": 0.011, "c": 0.011}, "volume_above_measured_percent": 0.8, "vCPU_hours": 0.028, "longest_run": "Our DFT code, r²SCAN+D4 relaxation (6 atoms, 175 k-points, 7 steps): 8 s on 4 vCPUs (Intel Xeon)"}, {"method": "r²SCAN+rVV10", "program": "our DFT code", "values": {"volume": 12.0, "a": 4.745, "c": 3.199}, "minus_measured": {"volume": 0.09, "a": 0.008, "c": 0.013}, "volume_above_measured_percent": 0.7, "vCPU_hours": 0.041, "longest_run": "Our DFT code, r²SCAN+rVV10 relaxation (6 atoms, 175 k-points, 6 steps): 13 s on 4 vCPUs (Intel Xeon)"}, {"method": "SCAN", "program": "VASP 6.6.1", "values": {"volume": 12.06, "a": 4.756, "c": 3.198}, "minus_measured": {"volume": 0.15, "a": 0.019, "c": 0.012}, "volume_above_measured_percent": 1.2}, {"method": "r²SCAN, at 300 K with vibrations", "program": "Our DFT code; the learned potential PET-OMAD; the learned potential PET-MAD; the learned potential PET-OMat", "structure_from": "r²SCAN", "calculation": "quasi-harmonic phonons", "notes": ["Learned potentials only chose its wavevectors and screened its stability."], "values": {"volume": 12.17}, "details": {"volume": "and 12.09 without them"}, "minus_measured": {"volume": 0.26}, "vCPU_hours": 7.5, "longest_run": "Our DFT code, r²SCAN single point (12 atoms, 180 k-points): 1.7 min on 4 vCPUs (Intel Xeon)"}], "hybrid functionals": [{"method": "B3LYP", "program": "our DFT code", "values": {"volume": 12.35, "a": 4.801, "c": 3.215}, "minus_measured": {"volume": 0.44, "a": 0.064, "c": 0.029}, "volume_above_measured_percent": 3.7, "vCPU_hours": 0.27, "longest_run": "Our DFT code, B3LYP relaxation (6 atoms, 64 k-points, 6 steps): 29 s on 16 vCPUs (Intel Xeon)"}, {"method": "HSE06", "program": "our DFT code", "values": {"volume": 12.01, "a": 4.755, "c": 3.189}, "minus_measured": {"volume": 0.1, "a": 0.018, "c": 0.003}, "volume_above_measured_percent": 0.8, "vCPU_hours": 0.21, "longest_run": "Our DFT code, HSE06 relaxation (6 atoms, 64 k-points, 5 steps): 22 s on 16 vCPUs (Intel Xeon)"}, {"method": "HSE06", "program": "VASP 6.6.1", "values": {"volume": 11.99, "a": 4.752, "c": 3.186}, "minus_measured": {"volume": 0.08, "a": 0.015, "c": 0.0}, "volume_above_measured_percent": 0.6}, {"method": "HSE06+D3", "program": "our DFT code", "values": {"volume": 11.81, "a": 4.722, "c": 3.179}, "minus_measured": {"volume": -0.1, "a": -0.015, "c": -0.007}, "volume_above_measured_percent": -0.9, "vCPU_hours": 0.24, "longest_run": "Our DFT code, HSE06+D3 relaxation (6 atoms, 64 k-points, 4 steps): 23 s on 16 vCPUs (Intel Xeon)"}, {"method": "HSEsol", "program": "our DFT code", "values": {"volume": 11.77, "a": 4.719, "c": 3.172}, "minus_measured": {"volume": -0.14, "a": -0.018, "c": -0.014}, "volume_above_measured_percent": -1.2, "vCPU_hours": 0.15, "longest_run": "Our DFT code, HSEsol relaxation (6 atoms, 64 k-points, 4 steps): 17 s on 16 vCPUs (Intel Xeon)"}, {"method": "PBE0", "program": "our DFT code", "values": {"volume": 12.01, "a": 4.753, "c": 3.189}, "minus_measured": {"volume": 0.1, "a": 0.016, "c": 0.003}, "volume_above_measured_percent": 0.8, "vCPU_hours": 0.36, "longest_run": "Our DFT code, PBE0 relaxation (6 atoms, 64 k-points, 5 steps): 53 s on 16 vCPUs (Intel Xeon)"}, {"method": "r²SCAN0", "program": "our DFT code", "values": {"volume": 11.78, "a": 4.72, "c": 3.172}, "minus_measured": {"volume": -0.13, "a": -0.017, "c": -0.014}, "volume_above_measured_percent": -1.2, "vCPU_hours": 0.16, "longest_run": "Our DFT code, r²SCAN0 relaxation (6 atoms, 64 k-points, 4 steps): 19 s on 16 vCPUs (Intel Xeon)"}, {"method": "r²SCANh", "program": "our DFT code", "values": {"volume": 11.95, "a": 4.743, "c": 3.188}, "minus_measured": {"volume": 0.04, "a": 0.006, "c": 0.002}, "volume_above_measured_percent": 0.3, "vCPU_hours": 0.16, "longest_run": "Our DFT code, r²SCANh relaxation (6 atoms, 64 k-points, 4 steps): 16 s on 16 vCPUs (Intel Xeon)"}], "quantum Monte Carlo and coupled clusters": [{"method": "AFQMC", "program": "Our DFT code; VASP 6.6.1", "structure_from": "r²SCAN", "calculation": "AFQMC on the volume", "qualified_as": {"volume": "in a supercell of 12 atoms, carried to the infinite crystal by the RPA"}, "uncertainty_of_the_calculation": {"volume": 0.13}, "notes": ["Our DFT code calculated the energy by auxiliary-field quantum Monte Carlo (AFQMC) at 10.94, 12.09 and 13.36 Å³ per atom, in a supercell of 12 atoms at one k-point, with a basis made from PBEsol's orbitals. VASP carried it to the infinite crystal by the random-phase approximation (RPA) on Hartree–Fock orbitals. The cell's shape changes as it does under a slight pressure in r²SCAN. At each volume, r²SCAN relaxed the atoms."], "values": {"volume": 11.99}, "minus_measured": {"volume": 0.08}}]}, "without_a_value": [{"methods": ["revTPSS in VASP"], "why": "Our set-up doesn't run it."}, {"methods": ["r²SCAN-L in VASP"], "why": "Our set-up doesn't run it."}, {"methods": ["OFR2 in VASP"], "why": "Our set-up doesn't run it."}]}